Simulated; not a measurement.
{"formula": "SrMgF4", "space_group": "P2_1", "property": "cell", "units": {"volume": "Å³ per atom", "a": "Å", "b": "Å", "c": "Å", "β": "degrees"}, "notes": ["The measured volume is a single paper's, mostly at room temperature, and other papers' can differ from it by 1 or 2%.", "A calculated cell leaves out zero-point and thermal expansion, unless its method names them.", "The starting structure is a measured one from the Crystallography Open Database, with 72 atoms in the primitive cell.", "The measured cell has been carried to the calculated one's setting, which needn't be its paper's.", "A method without structure_from relaxed the crystal itself. Its time sums all of its runs on this crystal, with any search of magnetic orders. A method with structure_from starts from that ground state, whose runs its time leaves out, and so does one with relaxed_again_from, which then relaxes the crystal by its own method. Runs on elements and free atoms, which many crystals share, are mostly left out too. Machines differ, so like runs' times can differ severalfold. K-points are counted before symmetry."], "measured": [{"quantity": "volume", "value": 13.31, "conditions": "at 298 K", "source": "Ishizawa et al., Acta Crystallographica C, 2001; COD 2012071"}, {"quantity": "a", "value": 7.493, "conditions": "at 298 K", "source": "Ishizawa et al., Acta Crystallographica C, 2001; COD 2012071"}, {"quantity": "b", "value": 16.925, "conditions": "at 298 K", "source": "Ishizawa et al., Acta Crystallographica C, 2001; COD 2012071"}, {"quantity": "c", "value": 7.825, "conditions": "at 298 K", "source": "Ishizawa et al., Acta Crystallographica C, 2001; COD 2012071"}, {"quantity": "β", "value": 105.04, "conditions": "at 298 K", "source": "Ishizawa et al., Acta Crystallographica C, 2001; COD 2012071"}], "calculated": {"the local density approximation": [{"method": "LDA", "program": "our DFT code", "values": {"volume": 12.46, "a": 7.316, "b": 16.601, "c": 7.649, "β": 104.98}, "minus_measured": {"volume": -0.85, "a": -0.177, "b": -0.324, "c": -0.176, "β": -0.06}, "volume_above_measured_percent": -6.4, "vCPU_hours": 1.3, "longest_run": "Our DFT code, LDA single point (72 atoms, 48 k-points): 92 s on 16 vCPUs (Intel Xeon)"}], "GGAs": [{"method": "AM05", "program": "VASP 6.6.1", "values": {"volume": 13.51, "a": 7.596, "b": 16.93, "c": 7.823, "β": 104.84}, "minus_measured": {"volume": 0.2, "a": 0.103, "b": 0.005, "c": -0.002, "β": -0.2}, "volume_above_measured_percent": 1.5}, {"method": "BLYP", "program": "our DFT code", "values": {"volume": 14.19, "a": 7.746, "b": 17.18, "c": 7.942, "β": 104.8}, "minus_measured": {"volume": 0.88, "a": 0.253, "b": 0.255, "c": 0.117, "β": -0.24}, "volume_above_measured_percent": 6.6, "vCPU_hours": 2.2, "longest_run": "Our DFT code, BLYP single point with band energies (72 atoms, 12 k-points, bands at 42 k-points): 2.9 min on 16 vCPUs (Intel Xeon)"}, {"method": "PBE", "program": "VASP 6.6.1", "values": {"volume": 13.88, "a": 7.666, "b": 17.085, "c": 7.894, "β": 104.85}, "minus_measured": {"volume": 0.57, "a": 0.173, "b": 0.16, "c": 0.069, "β": -0.19}, "volume_above_measured_percent": 4.3}, {"method": "PBE", "program": "our DFT code", "values": {"volume": 13.87, "a": 7.666, "b": 17.081, "c": 7.891, "β": 104.84}, "minus_measured": {"volume": 0.56, "a": 0.173, "b": 0.156, "c": 0.066, "β": -0.2}, "volume_above_measured_percent": 4.2, "vCPU_hours": 1.3, "longest_run": "Our DFT code, PBE single point with band energies (72 atoms, 12 k-points, bands at 42 k-points): 97 s on 16 vCPUs (Intel Xeon)"}, {"method": "PBEsol", "program": "our DFT code", "values": {"volume": 13.2, "a": 7.505, "b": 16.852, "c": 7.774, "β": 104.9}, "minus_measured": {"volume": -0.11, "a": 0.012, "b": -0.073, "c": -0.051, "β": -0.14}, "volume_above_measured_percent": -0.8, "vCPU_hours": 1.7, "longest_run": "Our DFT code, PBEsol single point with band energies (72 atoms, 12 k-points, bands at 42 k-points): 3.8 min on 16 vCPUs (Intel Xeon)"}, {"method": "PBEsol", "program": "VASP 6.6.1", "values": {"volume": 13.22, "a": 7.506, "b": 16.865, "c": 7.782, "β": 104.91}, "minus_measured": {"volume": -0.09, "a": 0.013, "b": -0.06, "c": -0.043, "β": -0.13}, "volume_above_measured_percent": -0.7}, {"method": "revPBE", "program": "our DFT code", "values": {"volume": 14.53, "a": 7.843, "b": 17.251, "c": 7.997, "β": 104.74}, "minus_measured": {"volume": 1.22, "a": 0.35, "b": 0.326, "c": 0.172, "β": -0.3}, "volume_above_measured_percent": 9.2, "vCPU_hours": 2.0, "longest_run": "Our DFT code, revPBE single point with band energies (72 atoms, 12 k-points, bands at 42 k-points): 3.4 min on 16 vCPUs (Intel Xeon)"}, {"method": "RPBE", "program": "our DFT code", "values": {"volume": 14.94}, "minus_measured": {"volume": 1.63}, "volume_above_measured_percent": 12.3, "vCPU_hours": 1.8, "longest_run": "Our DFT code, RPBE relaxation (72 atoms, 12 k-points, 11 steps): 1.8 min on 16 vCPUs (Intel Xeon)", "notes_on_the_results": {"notes": ["Its relaxed structure has 24 atoms in the primitive cell, where the starting one has 72."]}}], "GGAs with dispersion forces": [{"method": "BEEF-vdW", "program": "VASP 6.6.1", "values": {"volume": 14.27, "a": 7.745, "b": 17.238, "c": 7.959, "β": 104.84}, "minus_measured": {"volume": 0.96, "a": 0.252, "b": 0.313, "c": 0.134, "β": -0.2}, "volume_above_measured_percent": 7.2}, {"method": "optB86b-vdW", "program": "VASP 6.6.1", "values": {"volume": 13.36, "a": 7.504, "b": 16.968, "c": 7.822, "β": 104.98}, "minus_measured": {"volume": 0.05, "a": 0.011, "b": 0.043, "c": -0.003, "β": -0.06}, "volume_above_measured_percent": 0.4}, {"method": "optB88-vdW", "program": "VASP 6.6.1", "values": {"volume": 13.4, "a": 7.51, "b": 16.99, "c": 7.831, "β": 104.97}, "minus_measured": {"volume": 0.09, "a": 0.017, "b": 0.065, "c": 0.006, "β": -0.07}, "volume_above_measured_percent": 0.7}, {"method": "PBE+D3", "program": "our DFT code", "values": {"volume": 13.5, "a": 7.555, "b": 16.999, "c": 7.832, "β": 104.92}, "minus_measured": {"volume": 0.19, "a": 0.062, "b": 0.074, "c": 0.007, "β": -0.12}, "volume_above_measured_percent": 1.4, "vCPU_hours": 1.2, "longest_run": "Our DFT code, PBE+D3 single point with band energies (72 atoms, 12 k-points, bands at 42 k-points): 1.8 min on 16 vCPUs (AMD EPYC)"}, {"method": "rev-vdW-DF2", "program": "VASP 6.6.1", "values": {"volume": 13.42, "a": 7.525, "b": 16.983, "c": 7.828, "β": 104.95}, "minus_measured": {"volume": 0.11, "a": 0.032, "b": 0.058, "c": 0.003, "β": -0.09}, "volume_above_measured_percent": 0.9}, {"method": "revPBE+D3", "program": "our DFT code", "values": {"volume": 13.76, "a": 7.61, "b": 17.109, "c": 7.873, "β": 104.89}, "minus_measured": {"volume": 0.45, "a": 0.117, "b": 0.184, "c": 0.048, "β": -0.15}, "volume_above_measured_percent": 3.4, "vCPU_hours": 1.6, "longest_run": "Our DFT code, revPBE+D3 single point with band energies (72 atoms, 12 k-points, bands at 42 k-points): 2.1 min on 16 vCPUs (AMD EPYC)"}, {"method": "rVV10", "program": "VASP 6.6.1", "values": {"volume": 13.51, "a": 7.528, "b": 17.042, "c": 7.852, "β": 104.98}, "minus_measured": {"volume": 0.2, "a": 0.035, "b": 0.117, "c": 0.027, "β": -0.06}, "volume_above_measured_percent": 1.5}, {"method": "vdW-DF-cx", "program": "VASP 6.6.1", "values": {"volume": 13.39, "a": 7.526, "b": 16.961, "c": 7.819, "β": 104.94}, "minus_measured": {"volume": 0.08, "a": 0.033, "b": 0.036, "c": -0.006, "β": -0.1}, "volume_above_measured_percent": 0.6}, {"method": "vdW-DF2", "program": "VASP 6.6.1", "values": {"volume": 14.04, "a": 7.639, "b": 17.239, "c": 7.943, "β": 104.96}, "minus_measured": {"volume": 0.73, "a": 0.146, "b": 0.314, "c": 0.118, "β": -0.08}, "volume_above_measured_percent": 5.4}, {"method": "vdW-DF3-opt2", "program": "VASP 6.6.1", "values": {"volume": 13.29, "a": 7.492, "b": 16.942, "c": 7.805, "β": 104.96}, "minus_measured": {"volume": -0.02, "a": -0.001, "b": 0.017, "c": -0.02, "β": -0.08}, "volume_above_measured_percent": -0.1}], "meta-GGAs": [{"method": "LAK", "program": "VASP 6.6.1", "values": {"volume": 13.21, "a": 7.441, "b": 16.934, "c": 7.817, "β": 105.08}, "minus_measured": {"volume": -0.1, "a": -0.052, "b": 0.009, "c": -0.008, "β": 0.04}, "volume_above_measured_percent": -0.8}, {"method": "MS2", "program": "VASP 6.6.1", "values": {"volume": 13.22, "a": 7.487, "b": 16.886, "c": 7.793, "β": 104.97}, "minus_measured": {"volume": -0.09, "a": -0.006, "b": -0.039, "c": -0.032, "β": -0.07}, "volume_above_measured_percent": -0.7}, {"method": "revTPSS", "program": "VASP 6.6.1", "values": {"volume": 13.46, "a": 7.55, "b": 16.956, "c": 7.837, "β": 104.94}, "minus_measured": {"volume": 0.15, "a": 0.057, "b": 0.031, "c": 0.012, "β": -0.1}, "volume_above_measured_percent": 1.1}, {"method": "r²SCAN", "program": "our DFT code", "values": {"volume": 13.21, "a": 7.473, "b": 16.888, "c": 7.801, "β": 105}, "minus_measured": {"volume": -0.1, "a": -0.02, "b": -0.037, "c": -0.024, "β": -0.04}, "volume_above_measured_percent": -0.8, "vCPU_hours": 1.7, "longest_run": "Our DFT code, r²SCAN single point with band energies (72 atoms, 12 k-points, bands at 42 k-points): 2.3 min on 16 vCPUs (AMD EPYC)"}, {"method": "r²SCAN", "program": "VASP 6.6.1", "values": {"volume": 13.16, "a": 7.461, "b": 16.865, "c": 7.796, "β": 105.02}, "minus_measured": {"volume": -0.15, "a": -0.032, "b": -0.06, "c": -0.029, "β": -0.02}, "volume_above_measured_percent": -1.1}, {"method": "r²SCAN+D3", "program": "our DFT code", "values": {"volume": 13.04, "a": 7.425, "b": 16.843, "c": 7.775, "β": 105.03}, "minus_measured": {"volume": -0.27, "a": -0.068, "b": -0.082, "c": -0.05, "β": -0.01}, "volume_above_measured_percent": -2.0, "vCPU_hours": 1.4, "longest_run": "Our DFT code, r²SCAN+D3 single point with band energies (72 atoms, 12 k-points, bands at 42 k-points): 76 s on 16 vCPUs (AMD EPYC)"}, {"method": "r²SCAN+D4", "program": "our DFT code", "values": {"volume": 13.12, "a": 7.448, "b": 16.865, "c": 7.786, "β": 105.01}, "minus_measured": {"volume": -0.19, "a": -0.045, "b": -0.06, "c": -0.039, "β": -0.03}, "volume_above_measured_percent": -1.4, "vCPU_hours": 1.2, "longest_run": "Our DFT code, r²SCAN+D4 single point with band energies (72 atoms, 12 k-points, bands at 42 k-points): 1.8 min on 16 vCPUs (AMD EPYC)"}, {"method": "r²SCAN+rVV10", "program": "our DFT code", "values": {"volume": 13.01, "a": 7.411, "b": 16.837, "c": 7.772, "β": 105.05}, "minus_measured": {"volume": -0.3, "a": -0.082, "b": -0.088, "c": -0.053, "β": 0.01}, "volume_above_measured_percent": -2.3, "vCPU_hours": 1.8, "longest_run": "Our DFT code, r²SCAN+rVV10 single point with band energies (72 atoms, 12 k-points, bands at 42 k-points): 3.0 min on 16 vCPUs (Intel Xeon)"}, {"method": "SCAN", "program": "VASP 6.6.1", "values": {"volume": 12.97, "a": 7.422, "b": 16.806, "c": 7.749, "β": 104.98}, "minus_measured": {"volume": -0.34, "a": -0.071, "b": -0.119, "c": -0.076, "β": -0.06}, "volume_above_measured_percent": -2.6}], "hybrid functionals": [{"method": "B3LYP", "program": "our DFT code", "values": {"volume": 13.69, "a": 7.623, "b": 17.013, "c": 7.863, "β": 104.87}, "minus_measured": {"volume": 0.38, "a": 0.13, "b": 0.088, "c": 0.038, "β": -0.17}, "volume_above_measured_percent": 2.8, "vCPU_hours": 4.2, "longest_run": "Our DFT code, B3LYP relaxation (72 atoms, 6 k-points, 5 steps): 2.9 min on 32 vCPUs (Intel Xeon)"}, {"method": "HSE06", "program": "our DFT code", "values": {"volume": 13.44, "a": 7.564, "b": 16.921, "c": 7.82, "β": 104.89}, "minus_measured": {"volume": 0.13, "a": 0.071, "b": -0.004, "c": -0.005, "β": -0.15}, "volume_above_measured_percent": 0.9, "vCPU_hours": 3.3, "longest_run": "Our DFT code, HSE06 relaxation (72 atoms, 6 k-points, 5 steps): 2.3 min on 32 vCPUs (AMD EPYC)"}, {"method": "HSE06", "program": "VASP 6.6.1", "values": {"volume": 13.45, "a": 7.565, "b": 16.932, "c": 7.824, "β": 104.97}, "minus_measured": {"volume": 0.14, "a": 0.072, "b": 0.007, "c": -0.001, "β": -0.07}, "volume_above_measured_percent": 1.0}, {"method": "HSE06+D3", "program": "our DFT code", "values": {"volume": 13.0, "a": 7.438, "b": 16.813, "c": 7.75, "β": 104.98}, "minus_measured": {"volume": -0.31, "a": -0.055, "b": -0.112, "c": -0.075, "β": -0.06}, "volume_above_measured_percent": -2.3, "vCPU_hours": 3.3, "longest_run": "Our DFT code, HSE06+D3 relaxation (72 atoms, 6 k-points, 4 steps): 2.3 min on 32 vCPUs (AMD EPYC)"}, {"method": "HSEsol", "program": "our DFT code", "values": {"volume": 12.95, "a": 7.447, "b": 16.752, "c": 7.733, "β": 104.92}, "minus_measured": {"volume": -0.36, "a": -0.046, "b": -0.173, "c": -0.092, "β": -0.12}, "volume_above_measured_percent": -2.7, "vCPU_hours": 12, "longest_run": "Our DFT code, HSEsol relaxation (72 atoms, 6 k-points, 5 steps): 16 min on 32 vCPUs (AMD EPYC)"}, {"method": "PBE0", "program": "our DFT code", "values": {"volume": 13.41, "a": 7.558, "b": 16.916, "c": 7.817, "β": 104.9}, "minus_measured": {"volume": 0.1, "a": 0.065, "b": -0.009, "c": -0.008, "β": -0.14}, "volume_above_measured_percent": 0.8, "vCPU_hours": 4.7, "longest_run": "Our DFT code, PBE0 relaxation (72 atoms, 6 k-points, 5 steps): 4.3 min on 32 vCPUs (AMD EPYC)"}, {"method": "r²SCAN0", "program": "our DFT code", "values": {"volume": 13.0, "a": 7.43, "b": 16.798, "c": 7.764, "β": 105.01}, "minus_measured": {"volume": -0.31, "a": -0.063, "b": -0.127, "c": -0.061, "β": -0.03}, "volume_above_measured_percent": -2.3, "vCPU_hours": 3.9, "longest_run": "Our DFT code, r²SCAN0 relaxation (72 atoms, 6 k-points, 5 steps): 2.4 min on 32 vCPUs (AMD EPYC)"}, {"method": "r²SCANh", "program": "our DFT code", "values": {"volume": 13.11, "a": 7.448, "b": 16.846, "c": 7.787, "β": 105.02}, "minus_measured": {"volume": -0.2, "a": -0.045, "b": -0.079, "c": -0.038, "β": -0.02}, "volume_above_measured_percent": -1.5, "vCPU_hours": 4.2, "longest_run": "Our DFT code, r²SCAN single point with band energies (72 atoms, 12 k-points, bands at 42 k-points): 2.6 min on 16 vCPUs (Intel Xeon)"}]}, "without_a_value": [{"methods": ["r²SCAN in ABINIT", "r²SCAN-L in VASP", "OFR2 in VASP"], "why": "It gave no result. The electrons did not reach self-consistency."}]}